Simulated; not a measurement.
{"formula": "SmCrO3", "space_group": "Pnma", "property": "magnetic order and moments", "units": {}, "notes": ["A real order can be non-collinear, or repeat over a longer distance than any of the few arrangements that are calculated.", "A calculated order is given here only by its sort, so an antiferromagnetic one may have another pattern than the measured one.", "The starting structure is a calculated one from the Materials Project, with 20 atoms in the primitive cell.", "Our PAW files hold the 4f electrons of Sm in the core, as those of a trivalent ion, so its 4f moments and levels are left out unless a method treats that shell by name.", "The ground states with a U are in r²SCAN+U (U = 1 eV on Cr) and PBE+U (U = 2.8 eV on Cr).", "Each ground state has the lowest of a few collinear magnetic orders, which needn't be the real crystal's.", "A method without structure_from relaxed the crystal itself. Its time sums all of its runs on this crystal, with any search of magnetic orders. A method with structure_from starts from that ground state, whose runs its time leaves out, and so does one with relaxed_again_from, which then relaxes the crystal by its own method. Runs on elements and free atoms, which many crystals share, are mostly left out too. Machines differ, so like runs' times can differ severalfold. K-points are counted before symmetry."], "measured": [{"quantity": "magnetic order of Cr", "value": "antiferromagnetic", "conditions": "of the Cr moments, down to 5 K, by SQUID magnetometry, on a polycrystal", "source": "Xiang et al., RSC Advances, 2018"}], "calculated": {"the local density approximation": [{"method": "LDA, among collinear orders", "program": "our DFT code", "values": {"magnetic order of Cr": "antiferromagnetic"}, "vCPU_hours": 3.0, "longest_run": "Our DFT code, LDA relaxation (40 atoms, 24 k-points, spin-polarised, 6 steps): 3.8 min on 16 vCPUs (Intel Xeon)"}], "GGAs": [{"method": "AM05, among collinear orders", "program": "VASP 6.6.1", "values": {"magnetic order of Cr": "antiferromagnetic"}}, {"method": "BLYP, among collinear orders", "program": "our DFT code", "values": {"magnetic order of Cr": "antiferromagnetic"}, "vCPU_hours": 1.1, "longest_run": "Our DFT code, BLYP relaxation (20 atoms, 36 k-points, spin-polarised, 7 steps): 2.1 min on 4 vCPUs (Intel Xeon)"}, {"method": "PBE, among collinear orders", "program": "our DFT code", "values": {"magnetic order of Cr": "antiferromagnetic"}, "vCPU_hours": 1.8, "longest_run": "Our DFT code, PBE relaxation (40 atoms, 24 k-points, spin-polarised, 6 steps): 2.9 min on 16 vCPUs (Intel Xeon)"}, {"method": "PBEsol, among collinear orders", "program": "our DFT code", "values": {"magnetic order of Cr": "antiferromagnetic"}, "vCPU_hours": 2.0, "longest_run": "Our DFT code, PBEsol single point (40 atoms, 36 k-points, spin-polarised, light settings): 65 s on 4 vCPUs (Intel Xeon)"}, {"method": "revPBE, among collinear orders", "program": "our DFT code", "values": {"magnetic order of Cr": "antiferromagnetic"}, "vCPU_hours": 1.4, "longest_run": "Our DFT code, revPBE relaxation (20 atoms, 36 k-points, spin-polarised, 7 steps): 2.1 min on 4 vCPUs (Intel Xeon)"}, {"method": "RPBE, among collinear orders", "program": "our DFT code", "values": {"magnetic order of Cr": "antiferromagnetic"}, "vCPU_hours": 1.3, "longest_run": "Our DFT code, RPBE relaxation (20 atoms, 36 k-points, spin-polarised, 7 steps): 2.1 min on 4 vCPUs (Intel Xeon)"}], "GGAs with dispersion forces": [{"method": "BEEF-vdW, among collinear orders", "program": "VASP 6.6.1", "values": {"magnetic order of Cr": "antiferromagnetic"}}, {"method": "optB86b-vdW, among collinear orders", "program": "VASP 6.6.1", "values": {"magnetic order of Cr": "antiferromagnetic"}}, {"method": "optB88-vdW, among collinear orders", "program": "VASP 6.6.1", "values": {"magnetic order of Cr": "antiferromagnetic"}}, {"method": "PBE+D3, among collinear orders", "program": "our DFT code", "values": {"magnetic order of Cr": "antiferromagnetic"}, "vCPU_hours": 1.7, "longest_run": "Our DFT code, PBE+D3 relaxation (20 atoms, 36 k-points, spin-polarised, 6 steps): 93 s on 4 vCPUs (Intel Xeon)"}, {"method": "rev-vdW-DF2, among collinear orders", "program": "VASP 6.6.1", "values": {"magnetic order of Cr": "antiferromagnetic"}}, {"method": "revPBE+D3, among collinear orders", "program": "our DFT code", "values": {"magnetic order of Cr": "antiferromagnetic"}, "vCPU_hours": 1.5, "longest_run": "Our DFT code, revPBE+D3 relaxation (20 atoms, 36 k-points, spin-polarised, 6 steps): 99 s on 4 vCPUs (Intel Xeon)"}, {"method": "rVV10, among collinear orders", "program": "VASP 6.6.1", "values": {"magnetic order of Cr": "antiferromagnetic"}}, {"method": "vdW-DF-cx, among collinear orders", "program": "VASP 6.6.1", "values": {"magnetic order of Cr": "antiferromagnetic"}}, {"method": "vdW-DF2, among collinear orders", "program": "VASP 6.6.1", "values": {"magnetic order of Cr": "antiferromagnetic"}}, {"method": "vdW-DF3-opt2, among collinear orders", "program": "VASP 6.6.1", "values": {"magnetic order of Cr": "antiferromagnetic"}}], "meta-GGAs": [{"method": "LAK, among collinear orders", "program": "VASP 6.6.1", "values": {"magnetic order of Cr": "antiferromagnetic"}}, {"method": "MS2, among collinear orders", "program": "VASP 6.6.1", "values": {"magnetic order of Cr": "antiferromagnetic"}}, {"method": "revTPSS, among collinear orders", "program": "VASP 6.6.1", "values": {"magnetic order of Cr": "antiferromagnetic"}}, {"method": "r²SCAN+D3, among collinear orders", "program": "our DFT code", "values": {"magnetic order of Cr": "antiferromagnetic"}, "vCPU_hours": 1.4, "longest_run": "Our DFT code, r²SCAN+D3 single point (40 atoms, 18 k-points, spin-polarised, light settings): 1.7 min on 4 vCPUs (Intel Xeon)"}, {"method": "r²SCAN+D4, among collinear orders", "program": "our DFT code", "values": {"magnetic order of Cr": "antiferromagnetic"}, "vCPU_hours": 1.3, "longest_run": "Our DFT code, r²SCAN+D4 single point (40 atoms, 18 k-points, spin-polarised, light settings): 1.9 min on 4 vCPUs (Intel Xeon)"}, {"method": "r²SCAN+rVV10, among collinear orders", "program": "our DFT code", "values": {"magnetic order of Cr": "antiferromagnetic"}, "vCPU_hours": 2.0, "longest_run": "Our DFT code, r²SCAN+rVV10 single point (20 atoms, 200 k-points, spin-polarised): 52 s on 16 vCPUs (Intel Xeon)"}, {"method": "r²SCAN, among collinear orders", "program": "our DFT code", "values": {"magnetic order of Cr": "antiferromagnetic"}, "vCPU_hours": 1.3, "longest_run": "Our DFT code, r²SCAN single point (40 atoms, 18 k-points, spin-polarised, light settings): 46 s on 4 vCPUs (AMD EPYC)"}, {"method": "r²SCAN, among collinear orders", "program": "VASP 6.6.1", "values": {"magnetic order of Cr": "antiferromagnetic"}}, {"method": "SCAN, among collinear orders", "program": "VASP 6.6.1", "values": {"magnetic order of Cr": "antiferromagnetic"}}], "functionals with a Hubbard U": [{"method": "PBE+U, among collinear orders", "program": "our DFT code", "values": {"magnetic order of Cr": "antiferromagnetic"}, "vCPU_hours": 1.4, "longest_run": "Our DFT code, PBE+U relaxation (20 atoms, 36 k-points, spin-polarised, 6 steps): 2.0 min on 4 vCPUs (Intel Xeon)"}, {"method": "r²SCAN+U, among collinear orders", "program": "our DFT code", "values": {"magnetic order of Cr": "antiferromagnetic"}, "vCPU_hours": 1.5, "longest_run": "Our DFT code, r²SCAN+U single point (40 atoms, 18 k-points, spin-polarised, light settings): 80 s on 4 vCPUs (Intel Xeon)"}], "hybrid functionals": [{"method": "B3LYP, among a few collinear orders from r²SCAN's search", "program": "our DFT code", "values": {"magnetic order of Cr": "antiferromagnetic"}, "vCPU_hours": 10, "longest_run": "Our DFT code, B3LYP relaxation (20 atoms, 24 k-points, spin-polarised, 6 steps): 10 min on 16 vCPUs (AMD EPYC)"}, {"method": "HSE06+D3, among a few collinear orders from r²SCAN's search", "program": "our DFT code", "values": {"magnetic order of Cr": "antiferromagnetic"}, "vCPU_hours": 10, "longest_run": "Our DFT code, HSE06+D3 relaxation (20 atoms, 24 k-points, spin-polarised, 6 steps): 10 min on 16 vCPUs (Intel Xeon)"}, {"method": "HSE06, among a few collinear orders from r²SCAN's search", "program": "our DFT code", "values": {"magnetic order of Cr": "antiferromagnetic"}, "vCPU_hours": 8.4, "longest_run": "Our DFT code, HSE06 relaxation (20 atoms, 24 k-points, spin-polarised, 4 steps): 6.7 min on 16 vCPUs (Intel Xeon)"}, {"method": "HSEsol, among a few collinear orders from r²SCAN's search", "program": "our DFT code", "values": {"magnetic order of Cr": "antiferromagnetic"}, "vCPU_hours": 11, "longest_run": "Our DFT code, HSEsol relaxation (20 atoms, 24 k-points, spin-polarised, 6 steps): 14 min on 16 vCPUs (AMD EPYC)"}, {"method": "PBE0, among a few collinear orders from r²SCAN's search", "program": "our DFT code", "values": {"magnetic order of Cr": "antiferromagnetic"}, "vCPU_hours": 11, "longest_run": "Our DFT code, PBE0 relaxation (20 atoms, 24 k-points, spin-polarised, 4 steps): 7.7 min on 16 vCPUs (Intel Xeon)"}, {"method": "r²SCAN0, among a few collinear orders from r²SCAN's search", "program": "our DFT code", "values": {"magnetic order of Cr": "antiferromagnetic"}, "vCPU_hours": 9.8, "longest_run": "Our DFT code, r²SCAN0 relaxation (20 atoms, 24 k-points, spin-polarised, 6 steps): 8.9 min on 16 vCPUs (AMD EPYC)"}, {"method": "r²SCANh, among a few collinear orders from r²SCAN's search", "program": "our DFT code", "values": {"magnetic order of Cr": "antiferromagnetic"}, "vCPU_hours": 8.6, "longest_run": "Our DFT code, r²SCANh relaxation (20 atoms, 24 k-points, spin-polarised, 4 steps): 7.0 min on 16 vCPUs (AMD EPYC)"}]}, "without_a_value": [{"methods": ["OFR2 in VASP"], "why": "Our set-up doesn't run it."}]}